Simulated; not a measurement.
{"formula": "MoO3", "space_group": "Pnma", "property": "heat capacity and entropy", "units": {"heat capacity": "J/(K·mol of atoms)", "standard entropy": "J/(K·mol of atoms)"}, "notes": ["A measured heat capacity is at constant pressure, and so tends to lie above one at constant volume. It also includes any share of the spins and of the conduction electrons.", "A measured entropy includes any share of the spins and of the conduction electrons, and what expansion adds, which a value at a fixed volume leaves out.", "The starting structure is a measured one from the Crystallography Open Database, with 16 atoms in the primitive cell.", "A method without structure_from relaxed the crystal itself. Its time sums all of its runs on this crystal, with any search of magnetic orders. A method with structure_from starts from that ground state, whose runs its time leaves out, and so does one with relaxed_again_from, which then relaxes the crystal by its own method. Runs on elements and free atoms, which many crystals share, are mostly left out too. Machines differ, so like runs' times can differ severalfold. K-points are counted before symmetry."], "measured": [{"quantity": "heat capacity", "value": 18.75, "conditions": "at 298 K", "source": "quoted by the CRC Handbook of Chemistry and Physics, 2000"}, {"quantity": "standard entropy", "value": 19.43, "conditions": "at 298 K", "source": "quoted by the CRC Handbook of Chemistry and Physics, 2000"}], "calculated": {"learned potentials": [{"method": "PET-MAD", "program": "the learned potential PET-MAD", "relaxed_again_from": "r²SCAN+rVV10", "calculation": "harmonic phonons in a learned potential", "qualified_as": {"heat capacity": "harmonic, at constant volume, on a structure that the potential relaxed and DFT didn't, at 298 K", "standard entropy": "harmonic, on a structure that the potential relaxed and DFT didn't, at 298 K"}, "notes": ["PET-MAD learned no dispersion forces, so the low modes that move whole layers, chains or molecules are unsure."], "values": {"heat capacity": 18.3, "standard entropy": 19.7}, "minus_measured": {"heat capacity": -0.4, "standard entropy": 0.3}, "vCPU_hours": 0.099, "longest_run": "phonopy, phonon spectrum and thermal properties from given force constants (16 atoms): 2 s on 4 vCPUs (AMD EPYC)"}, {"method": "PET-OMAD", "program": "the learned potential PET-OMAD", "relaxed_again_from": "r²SCAN+rVV10", "calculation": "harmonic phonons in a learned potential", "qualified_as": {"heat capacity": "harmonic, at constant volume, on a structure that the potential relaxed and DFT didn't, at 298 K", "standard entropy": "harmonic, on a structure that the potential relaxed and DFT didn't, at 298 K"}, "notes": ["PET-OMAD learned no dispersion forces, so the low modes that move whole layers, chains or molecules are unsure."], "values": {"heat capacity": 18.3, "standard entropy": 20.1}, "minus_measured": {"heat capacity": -0.4, "standard entropy": 0.7}, "vCPU_hours": 0.077, "longest_run": "phonopy, phonon spectrum and thermal properties from given force constants (16 atoms): 2 s on 4 vCPUs (AMD EPYC)"}, {"method": "PET-OMat", "program": "the learned potential PET-OMat", "relaxed_again_from": "r²SCAN+rVV10", "calculation": "harmonic phonons in a learned potential", "qualified_as": {"heat capacity": "harmonic, at constant volume, on a structure that the potential relaxed and DFT didn't, at 298 K", "standard entropy": "harmonic, on a structure that the potential relaxed and DFT didn't, at 298 K"}, "notes": ["PET-OMat learned no dispersion forces, so the low modes that move whole layers, chains or molecules are unsure."], "values": {"heat capacity": 18.4, "standard entropy": 19.8}, "minus_measured": {"heat capacity": -0.4, "standard entropy": 0.4}, "vCPU_hours": 0.076, "longest_run": "phonopy, phonon spectrum and thermal properties from given force constants (16 atoms): 2 s on 4 vCPUs (AMD EPYC)"}], "meta-GGAs": [{"method": "r²SCAN+rVV10", "program": "dft", "structure_from": "r²SCAN+rVV10", "calculation": "harmonic phonons", "qualified_as": {"heat capacity": "harmonic, at constant volume, at 298 K", "standard entropy": "harmonic, at 298 K"}, "values": {"heat capacity": 17.9, "standard entropy": 18.7}, "minus_measured": {"heat capacity": -0.9, "standard entropy": -0.7}, "vCPU_hours": 28, "longest_run": "r²SCAN+rVV10 single point (96 atoms, 24 k-points): 6.8 min on 16 vCPUs (AMD EPYC)"}]}, "without_a_value": [{"methods": ["harmonic phonons (functional: PBEsol)"], "why": "It ran, and gave no value of this that we count. Its report says: The crystal was first relaxed again in that method, from 12.36 to 13.82 Å³ per atom (12% more than in r²SCAN+rVV10, with a 13% longer). That method has no dispersion forces, so the low modes that move whole layers, chains or molecules are unsure."}]}